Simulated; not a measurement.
{"formula": "ZrSiO4", "space_group": "I4_1/amd", "property": "heat capacity and entropy", "units": {"heat capacity": "J/(K·mol of atoms)", "standard entropy": "J/(K·mol of atoms)"}, "notes": ["A measured heat capacity is at constant pressure, and so tends to lie above one at constant volume. It also includes any share of the spins and of the conduction electrons.", "A measured entropy includes any share of the spins and of the conduction electrons, and what expansion adds, which a value at a fixed volume leaves out.", "The starting structure is a measured one from the Crystallography Open Database, with 12 atoms in the primitive cell.", "A method without structure_from relaxed the crystal itself. Its time sums all of its runs on this crystal, with any search of magnetic orders. A method with structure_from starts from that ground state, whose runs its time leaves out, and so does one with relaxed_again_from, which then relaxes the crystal by its own method. Runs on elements and free atoms, which many crystals share, are mostly left out too. Machines differ, so like runs' times can differ severalfold. K-points are counted before symmetry."], "measured": [{"quantity": "heat capacity", "value": 16.45, "conditions": "at 298 K", "source": "quoted by the CRC Handbook of Chemistry and Physics, 2000"}, {"quantity": "standard entropy", "value": 14.02, "conditions": "at 298 K", "source": "quoted by the CRC Handbook of Chemistry and Physics, 2000"}], "calculated": {"learned potentials": [{"method": "PET-MAD, quasi-harmonic to first order, at constant pressure, on a structure that the potential relaxed and DFT didn't, at 300 K", "program": "the learned potential PET-MAD", "relaxed_again_from": "r²SCAN", "calculation": "quasi-harmonic phonons in a learned potential", "values": {"heat capacity": 16.9}, "minus_measured": {"heat capacity": 0.4}, "vCPU_hours": 0.14, "longest_run": "The learned potential PET-MAD, relaxation, and quasi-harmonic phonons in supercells (12-atom unit cell): 2.0 min on 4 vCPUs (AMD EPYC)"}, {"method": "PET-OMAD, quasi-harmonic to first order, at constant pressure, on a structure that the potential relaxed and DFT didn't, at 300 K", "program": "the learned potential PET-OMAD", "relaxed_again_from": "r²SCAN", "calculation": "quasi-harmonic phonons in a learned potential", "values": {"heat capacity": 17.0}, "minus_measured": {"heat capacity": 0.6}, "vCPU_hours": 0.1, "longest_run": "The learned potential PET-OMAD, relaxation, and quasi-harmonic phonons in supercells (12-atom unit cell): 85 s on 4 vCPUs (AMD EPYC)"}, {"method": "PET-OMat, quasi-harmonic to first order, at constant pressure, on a structure that the potential relaxed and DFT didn't, at 300 K", "program": "the learned potential PET-OMat", "relaxed_again_from": "r²SCAN", "calculation": "quasi-harmonic phonons in a learned potential", "values": {"heat capacity": 17.1}, "minus_measured": {"heat capacity": 0.7}, "vCPU_hours": 0.11, "longest_run": "The learned potential PET-OMat, relaxation, and quasi-harmonic phonons in supercells (12-atom unit cell): 87 s on 4 vCPUs (AMD EPYC)"}], "GGAs": [{"method": "PBEsol, quasi-harmonic to first order, at constant pressure, with the electrons' part, if any, at 300 K, on the crystal relaxed again in that", "program": "The DFT code; the learned potential PET-OMAD; the learned potential PET-MAD; the learned potential PET-OMat", "relaxed_again_from": "r²SCAN", "calculation": "quasi-harmonic phonons", "notes": ["Learned potentials only chose its wavevectors and screened its stability."], "caution": "Some of these results are doubtful; see the notes after them.", "values": {"heat capacity": 16.9}, "minus_measured": {"heat capacity": 0.4}, "vCPU_hours": 4.3, "longest_run": "PBEsol single point (48 atoms, 16 k-points): 51 s on 4 vCPUs (Intel Xeon)", "notes_on_the_results": {"notes": ["At 100 K these wavevectors give 0.6, which may be far off, since they stand poorly for the lowest modes."]}}], "meta-GGAs": [{"method": "r²SCAN, quasi-harmonic to first order, at constant pressure, with the electrons' part, if any, at 300 K", "program": "The DFT code; the learned potential PET-OMAD; the learned potential PET-MAD; the learned potential PET-OMat", "structure_from": "r²SCAN", "calculation": "quasi-harmonic phonons", "notes": ["Learned potentials only chose its wavevectors and screened its stability."], "caution": "Some of these results are doubtful; see the notes after them.", "values": {"heat capacity": 16.7}, "minus_measured": {"heat capacity": 0.2}, "vCPU_hours": 9.3, "longest_run": "r²SCAN single point (24 atoms, 32 k-points): 74 s on 4 vCPUs (Intel Xeon)", "notes_on_the_results": {"notes": ["At 100 K these wavevectors give 0.7, which may be far off, since they stand poorly for the lowest modes."]}}]}}